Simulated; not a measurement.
{"formula": "CaFeSi2O6", "space_group": "C2/c", "property": "heat capacity and entropy", "units": {"heat capacity": "J/(K·mol of atoms)", "standard entropy": "J/(K·mol of atoms)"}, "notes": ["A measured heat capacity is at constant pressure, and so tends to lie above one at constant volume. It also includes any share of the spins and of the conduction electrons.", "A measured entropy includes any share of the spins and of the conduction electrons, and what expansion adds, which a value at a fixed volume leaves out.", "The starting structure is a measured one from the Crystallography Open Database, with 20 atoms in the primitive cell.", "The ground states with a U are in r²SCAN+U (U = 2.5 eV on Fe).", "Each ground state has the lowest of a few collinear magnetic orders, which needn't be the real crystal's.", "A method without structure_from relaxed the crystal itself. Its time sums all of its runs on this crystal, with any search of magnetic orders. A method with structure_from starts from that ground state, whose runs its time leaves out, and so does one with relaxed_again_from, which then relaxes the crystal by its own method. Runs on elements and free atoms, which many crystals share, are mostly left out too. Machines differ, so like runs' times can differ severalfold. K-points are counted before symmetry."], "measured": [{"quantity": "heat capacity", "value": 17.53, "conditions": "at 298 K", "source": "assessed by Robie and Hemingway, U.S. Geological Survey Bulletin 2131, 1995"}, {"quantity": "standard entropy", "value": 17.42, "conditions": "at 298 K", "source": "assessed by Robie and Hemingway, U.S. Geological Survey Bulletin 2131, 1995"}], "calculated": {"learned potentials": [{"method": "PET-OMat, quasi-harmonic to first order, at constant pressure, on a structure that the potential relaxed and DFT didn't, at 300 K", "program": "the learned potential PET-OMat", "relaxed_again_from": "r²SCAN+U", "calculation": "quasi-harmonic phonons in a learned potential", "values": {"heat capacity": 17.7}, "minus_measured": {"heat capacity": 0.2}, "vCPU_hours": 0.1, "longest_run": "The learned potential PET-OMat, relaxation, and quasi-harmonic phonons in supercells (20-atom unit cell): 80 s on 4 vCPUs (AMD EPYC)"}], "GGAs": [{"method": "PBEsol, quasi-harmonic to first order, at constant pressure, with the electrons' part, if any, at 300 K, on the crystal relaxed again in that", "program": "The DFT code; the learned potential PET-OMat", "relaxed_again_from": "r²SCAN+U", "calculation": "quasi-harmonic phonons", "magnetic_order_of_its_ground_state": "antiferromagnetic", "notes": ["Learned potentials only chose its wavevectors and screened its stability."], "values": {"heat capacity": 17.7}, "minus_measured": {"heat capacity": 0.2}, "vCPU_hours": 74, "longest_run": "PBEsol single point (80 atoms, 36 k-points, spin-polarised): 16 min on 16 vCPUs (Intel Xeon)"}], "functionals with a Hubbard U": [{"method": "r²SCAN+U, quasi-harmonic to first order, at constant pressure, with the electrons' part, if any, at 300 K", "program": "The DFT code; the learned potential PET-OMat", "structure_from": "r²SCAN+U", "calculation": "quasi-harmonic phonons", "magnetic_order_of_its_ground_state": "antiferromagnetic", "notes": ["Learned potentials only chose its wavevectors and screened its stability."], "values": {"heat capacity": 17.3}, "minus_measured": {"heat capacity": -0.2}, "vCPU_hours": 70, "longest_run": "r²SCAN+U single point (80 atoms, 18 k-points, spin-polarised): 13 min on 16 vCPUs (AMD EPYC)"}]}, "without_a_value": [{"methods": ["quasi-harmonic phonons in a learned potential (potential: PET-MAD)"], "why": "Our set-up doesn't run it: PET-MAD learned from calculations without spin."}, {"methods": ["quasi-harmonic phonons in a learned potential (potential: PET-OMAD)"], "why": "Our set-up doesn't run it: PET-OMAD learned from calculations without spin."}]}